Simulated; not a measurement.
{"formula": "AgBr", "space_group": "Fm-3m", "property": "optical phonons", "units": {"highest phonon at Γ without LO–TO splitting": "cm⁻¹"}, "notes": ["A measured frequency includes anharmonicity, which a harmonic one leaves out, and a mode that the measurement doesn't see can lie higher.", "The starting structure is a measured one from the Crystallography Open Database, with 2 atoms in the primitive cell.", "A method without structure_from relaxed the crystal itself. Its time sums all of its runs on this crystal, with any search of magnetic orders. A method with structure_from starts from that ground state, whose runs its time leaves out, and so does one with relaxed_again_from, which then relaxes the crystal by its own method. Runs on elements and free atoms, which many crystals share, are mostly left out too. Machines differ, so like runs' times can differ severalfold. K-points are counted before symmetry."], "measured": [{"quantity": "highest zone-centre phonon that isn't an LO mode", "value": 85, "conditions": "at 25 K, from reflection spectra, on a bulk crystal", "source": "Strimer and co-authors"}], "calculated": {"learned potentials": [{"method": "PET-MAD, harmonic, on a structure that the potential relaxed and DFT didn't", "program": "the learned potential PET-MAD", "relaxed_again_from": "r²SCAN", "calculation": "harmonic phonons in a learned potential", "values": {"highest phonon at Γ without LO–TO splitting": 79.4}, "minus_measured": {"highest phonon at Γ without LO–TO splitting": -5.6}, "vCPU_hours": 0.028, "longest_run": "phonopy, phonon spectrum and thermal properties from given force constants (2 atoms): 2 s on 4 vCPUs (AMD EPYC)"}, {"method": "PET-OMAD, harmonic, on a structure that the potential relaxed and DFT didn't", "program": "the learned potential PET-OMAD", "relaxed_again_from": "r²SCAN", "calculation": "harmonic phonons in a learned potential", "values": {"highest phonon at Γ without LO–TO splitting": 89.5}, "minus_measured": {"highest phonon at Γ without LO–TO splitting": 4.5}, "vCPU_hours": 0.019, "longest_run": "phonopy, phonon spectrum and thermal properties from given force constants (2 atoms): 2 s on 4 vCPUs (AMD EPYC)"}, {"method": "PET-OMat, harmonic, on a structure that the potential relaxed and DFT didn't", "program": "the learned potential PET-OMat", "relaxed_again_from": "r²SCAN", "calculation": "harmonic phonons in a learned potential", "values": {"highest phonon at Γ without LO–TO splitting": 70.0}, "minus_measured": {"highest phonon at Γ without LO–TO splitting": -15.0}, "vCPU_hours": 0.023, "longest_run": "phonopy, phonon spectrum and thermal properties from given force constants (2 atoms): 2 s on 4 vCPUs (AMD EPYC)"}], "the local density approximation": [{"method": "LDA", "program": "our DFT code", "structure_from": "LDA", "calculation": "lattice dynamics at Γ", "values": {"highest phonon at Γ without LO–TO splitting": 96.4}, "minus_measured": {"highest phonon at Γ without LO–TO splitting": 11.4}, "vCPU_hours": 0.0022, "longest_run": "Our DFT code, LDA DFPT Γ-point phonons with their ground state (2 atoms, 7×7×7 k-mesh): 2 s on 4 vCPUs (Intel Xeon)"}], "GGAs": [{"method": "AM05", "program": "VASP 6.6.1", "structure_from": "AM05", "calculation": "lattice dynamics at Γ", "values": {"highest phonon at Γ without LO–TO splitting": 77.4}, "minus_measured": {"highest phonon at Γ without LO–TO splitting": -7.6}}, {"method": "BLYP", "program": "our DFT code", "structure_from": "BLYP", "calculation": "lattice dynamics at Γ", "values": {"highest phonon at Γ without LO–TO splitting": 49.5}, "minus_measured": {"highest phonon at Γ without LO–TO splitting": -35.5}, "vCPU_hours": 0.0044, "longest_run": "Our DFT code, BLYP DFPT Γ-point phonons with their ground state (2 atoms, 7×7×7 k-mesh): 4 s on 4 vCPUs (Intel Xeon)"}, {"method": "PBE", "program": "our DFT code", "structure_from": "PBE", "calculation": "lattice dynamics at Γ", "values": {"highest phonon at Γ without LO–TO splitting": 67.6}, "minus_measured": {"highest phonon at Γ without LO–TO splitting": -17.4}, "vCPU_hours": 0.0033, "longest_run": "Our DFT code, PBE DFPT Γ-point phonons with their ground state (2 atoms, 7×7×7 k-mesh): 3 s on 4 vCPUs (Intel Xeon)"}, {"method": "PBEsol", "program": "our DFT code", "structure_from": "PBEsol", "calculation": "lattice dynamics at Γ", "values": {"highest phonon at Γ without LO–TO splitting": 86.5}, "minus_measured": {"highest phonon at Γ without LO–TO splitting": 1.5}, "vCPU_hours": 0.0033, "longest_run": "Our DFT code, PBEsol DFPT Γ-point phonons with their ground state (2 atoms, 7×7×7 k-mesh): 3 s on 4 vCPUs (Intel Xeon)"}, {"method": "revPBE", "program": "our DFT code", "structure_from": "revPBE", "calculation": "lattice dynamics at Γ", "values": {"highest phonon at Γ without LO–TO splitting": 51.6}, "minus_measured": {"highest phonon at Γ without LO–TO splitting": -33.4}, "vCPU_hours": 0.0044, "longest_run": "Our DFT code, revPBE DFPT Γ-point phonons with their ground state (2 atoms, 7×7×7 k-mesh): 4 s on 4 vCPUs (Intel Xeon)"}, {"method": "RPBE", "program": "our DFT code", "structure_from": "RPBE", "calculation": "lattice dynamics at Γ", "values": {"highest phonon at Γ without LO–TO splitting": 44.2}, "minus_measured": {"highest phonon at Γ without LO–TO splitting": -40.8}, "vCPU_hours": 0.0033, "longest_run": "Our DFT code, RPBE DFPT Γ-point phonons with their ground state (2 atoms, 7×7×7 k-mesh): 3 s on 4 vCPUs (Intel Xeon)"}], "GGAs with dispersion forces": [{"method": "BEEF-vdW", "program": "VASP 6.6.1", "structure_from": "BEEF-vdW", "calculation": "lattice dynamics at Γ", "values": {"highest phonon at Γ without LO–TO splitting": 66.0}, "minus_measured": {"highest phonon at Γ without LO–TO splitting": -19.0}}, {"method": "optB86b-vdW", "program": "VASP 6.6.1", "structure_from": "optB86b-vdW", "calculation": "lattice dynamics at Γ", "values": {"highest phonon at Γ without LO–TO splitting": 87.0}, "minus_measured": {"highest phonon at Γ without LO–TO splitting": 2.0}}, {"method": "optB88-vdW", "program": "VASP 6.6.1", "structure_from": "optB88-vdW", "calculation": "lattice dynamics at Γ", "values": {"highest phonon at Γ without LO–TO splitting": 83.4}, "minus_measured": {"highest phonon at Γ without LO–TO splitting": -1.6}}, {"method": "PBE+D3", "program": "our DFT code", "structure_from": "PBE+D3", "calculation": "lattice dynamics at Γ", "values": {"highest phonon at Γ without LO–TO splitting": 87.3}, "minus_measured": {"highest phonon at Γ without LO–TO splitting": 2.3}, "vCPU_hours": 0.0022, "longest_run": "Our DFT code, PBE+D3 DFPT Γ-point phonons with their ground state (2 atoms, 7×7×7 k-mesh): 2 s on 4 vCPUs (Intel Xeon)"}, {"method": "rev-vdW-DF2", "program": "VASP 6.6.1", "structure_from": "rev-vdW-DF2", "calculation": "lattice dynamics at Γ", "values": {"highest phonon at Γ without LO–TO splitting": 84.8}, "minus_measured": {"highest phonon at Γ without LO–TO splitting": -0.2}}, {"method": "revPBE+D3", "program": "our DFT code", "structure_from": "revPBE+D3", "calculation": "lattice dynamics at Γ", "values": {"highest phonon at Γ without LO–TO splitting": 93.8}, "minus_measured": {"highest phonon at Γ without LO–TO splitting": 8.8}, "vCPU_hours": 0.0044, "longest_run": "Our DFT code, revPBE+D3 DFPT Γ-point phonons with their ground state (2 atoms, 7×7×7 k-mesh): 4 s on 4 vCPUs (Intel Xeon)"}, {"method": "rVV10", "program": "VASP 6.6.1", "structure_from": "rVV10", "calculation": "lattice dynamics at Γ", "values": {"highest phonon at Γ without LO–TO splitting": 84.0}, "minus_measured": {"highest phonon at Γ without LO–TO splitting": -1.0}}, {"method": "vdW-DF-cx", "program": "VASP 6.6.1", "structure_from": "vdW-DF-cx", "calculation": "lattice dynamics at Γ", "values": {"highest phonon at Γ without LO–TO splitting": 90.8}, "minus_measured": {"highest phonon at Γ without LO–TO splitting": 5.8}}, {"method": "vdW-DF2", "program": "VASP 6.6.1", "structure_from": "vdW-DF2", "calculation": "lattice dynamics at Γ", "values": {"highest phonon at Γ without LO–TO splitting": 68.1}, "minus_measured": {"highest phonon at Γ without LO–TO splitting": -16.9}}, {"method": "vdW-DF3-opt2", "program": "VASP 6.6.1", "structure_from": "vdW-DF3-opt2", "calculation": "lattice dynamics at Γ", "values": {"highest phonon at Γ without LO–TO splitting": 87.4}, "minus_measured": {"highest phonon at Γ without LO–TO splitting": 2.4}}], "meta-GGAs": [{"method": "LAK", "program": "VASP 6.6.1", "structure_from": "LAK", "calculation": "lattice dynamics at Γ", "values": {"highest phonon at Γ without LO–TO splitting": 74.4}, "minus_measured": {"highest phonon at Γ without LO–TO splitting": -10.6}}, {"method": "MS2", "program": "VASP 6.6.1", "structure_from": "MS2", "calculation": "lattice dynamics at Γ", "values": {"highest phonon at Γ without LO–TO splitting": 81.0}, "minus_measured": {"highest phonon at Γ without LO–TO splitting": -4.0}}, {"method": "OFR2", "program": "VASP 6.6.1", "structure_from": "OFR2", "calculation": "lattice dynamics at Γ", "values": {"highest phonon at Γ without LO–TO splitting": 87.5}, "minus_measured": {"highest phonon at Γ without LO–TO splitting": 2.5}}, {"method": "revTPSS", "program": "VASP 6.6.1", "structure_from": "revTPSS", "calculation": "lattice dynamics at Γ", "values": {"highest phonon at Γ without LO–TO splitting": 86.8}, "minus_measured": {"highest phonon at Γ without LO–TO splitting": 1.8}}, {"method": "r²SCAN", "program": "our DFT code", "structure_from": "r²SCAN", "calculation": "lattice dynamics at Γ", "values": {"highest phonon at Γ without LO–TO splitting": 82.5}, "minus_measured": {"highest phonon at Γ without LO–TO splitting": -2.5}, "vCPU_hours": 0.0056, "longest_run": "Our DFT code, r²SCAN DFPT Γ-point phonons with their ground state (2 atoms, 6×6×6 k-mesh): 5 s on 4 vCPUs (Intel Xeon)"}, {"method": "r²SCAN+D3", "program": "our DFT code", "structure_from": "r²SCAN+D3", "calculation": "lattice dynamics at Γ", "values": {"highest phonon at Γ without LO–TO splitting": 90.3}, "minus_measured": {"highest phonon at Γ without LO–TO splitting": 5.3}, "vCPU_hours": 0.0078, "longest_run": "Our DFT code, r²SCAN+D3 DFPT Γ-point phonons with their ground state (2 atoms, 6×6×6 k-mesh): 7 s on 4 vCPUs (Intel Xeon)"}, {"method": "r²SCAN+D4", "program": "our DFT code", "structure_from": "r²SCAN+D4", "calculation": "lattice dynamics at Γ", "values": {"highest phonon at Γ without LO–TO splitting": 88.1}, "minus_measured": {"highest phonon at Γ without LO–TO splitting": 3.1}, "vCPU_hours": 0.0033, "longest_run": "Our DFT code, r²SCAN+D4 finite-difference Γ-point phonons with their ground state (2 atoms, 6×6×6 k-mesh): 3 s on 4 vCPUs (Intel Xeon)"}, {"method": "r²SCAN+rVV10", "program": "our DFT code", "structure_from": "r²SCAN+rVV10", "calculation": "lattice dynamics at Γ", "values": {"highest phonon at Γ without LO–TO splitting": 91.7}, "minus_measured": {"highest phonon at Γ without LO–TO splitting": 6.7}, "vCPU_hours": 0.013, "longest_run": "Our DFT code, r²SCAN+rVV10 finite-difference Γ-point phonons with their ground state (2 atoms, 6×6×6 k-mesh): 12 s on 4 vCPUs (Intel Xeon)"}, {"method": "r²SCAN-L", "program": "VASP 6.6.1", "structure_from": "r²SCAN-L", "calculation": "lattice dynamics at Γ", "values": {"highest phonon at Γ without LO–TO splitting": 80.7}, "minus_measured": {"highest phonon at Γ without LO–TO splitting": -4.3}}, {"method": "SCAN", "program": "VASP 6.6.1", "structure_from": "SCAN", "calculation": "lattice dynamics at Γ", "values": {"highest phonon at Γ without LO–TO splitting": 83.3}, "minus_measured": {"highest phonon at Γ without LO–TO splitting": -1.7}}], "hybrid functionals": [{"method": "B3LYP", "program": "our DFT code", "structure_from": "B3LYP", "calculation": "lattice dynamics at Γ", "values": {"highest phonon at Γ without LO–TO splitting": 52.9}, "minus_measured": {"highest phonon at Γ without LO–TO splitting": -32.1}, "vCPU_hours": 0.4, "longest_run": "Our DFT code, B3LYP DFPT Γ-point phonons with their ground state (2 atoms, 7×7×7 k-mesh): 89 s on 16 vCPUs (Intel Xeon)"}, {"method": "HSE06", "program": "our DFT code", "structure_from": "HSE06", "calculation": "lattice dynamics at Γ", "values": {"highest phonon at Γ without LO–TO splitting": 66.6}, "minus_measured": {"highest phonon at Γ without LO–TO splitting": -18.4}, "vCPU_hours": 0.15, "longest_run": "Our DFT code, HSE06 DFPT Γ-point phonons with their ground state (2 atoms, 6×6×6 k-mesh): 33 s on 16 vCPUs (Intel Xeon)"}, {"method": "HSE06+D3", "program": "our DFT code", "structure_from": "HSE06+D3", "calculation": "lattice dynamics at Γ", "values": {"highest phonon at Γ without LO–TO splitting": 90.3}, "minus_measured": {"highest phonon at Γ without LO–TO splitting": 5.3}, "vCPU_hours": 0.17, "longest_run": "Our DFT code, HSE06+D3 DFPT Γ-point phonons with their ground state (2 atoms, 6×6×6 k-mesh): 39 s on 16 vCPUs (Intel Xeon)"}, {"method": "HSEsol", "program": "our DFT code", "structure_from": "HSEsol", "calculation": "lattice dynamics at Γ", "values": {"highest phonon at Γ without LO–TO splitting": 81.8}, "minus_measured": {"highest phonon at Γ without LO–TO splitting": -3.2}, "vCPU_hours": 0.15, "longest_run": "Our DFT code, HSEsol DFPT Γ-point phonons with their ground state (2 atoms, 6×6×6 k-mesh): 33 s on 16 vCPUs (Intel Xeon)"}, {"method": "PBE0", "program": "our DFT code", "structure_from": "PBE0", "calculation": "lattice dynamics at Γ", "values": {"highest phonon at Γ without LO–TO splitting": 68.7}, "minus_measured": {"highest phonon at Γ without LO–TO splitting": -16.3}, "vCPU_hours": 0.067, "longest_run": "Our DFT code, PBE0 DFPT Γ-point phonons with their ground state (2 atoms, 6×6×6 k-mesh): 15 s on 16 vCPUs (Intel Xeon)"}, {"method": "r²SCAN0", "program": "our DFT code", "structure_from": "r²SCAN0", "calculation": "lattice dynamics at Γ", "values": {"highest phonon at Γ without LO–TO splitting": 79.0}, "minus_measured": {"highest phonon at Γ without LO–TO splitting": -6.0}, "vCPU_hours": 0.084, "longest_run": "Our DFT code, r²SCAN0 DFPT Γ-point phonons with their ground state (2 atoms, 6×6×6 k-mesh): 19 s on 16 vCPUs (Intel Xeon)"}, {"method": "r²SCANh", "program": "our DFT code", "structure_from": "r²SCANh", "calculation": "lattice dynamics at Γ", "values": {"highest phonon at Γ without LO–TO splitting": 80.9}, "minus_measured": {"highest phonon at Γ without LO–TO splitting": -4.1}, "vCPU_hours": 0.08, "longest_run": "Our DFT code, r²SCANh DFPT Γ-point phonons with their ground state (2 atoms, 6×6×6 k-mesh): 18 s on 16 vCPUs (Intel Xeon)"}]}}